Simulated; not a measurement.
{"formula": "Er", "space_group": "P6_3/mmc", "property": "magnetic order and moments", "units": {}, "notes": ["A real order can be non-collinear, or repeat over a longer distance than any of the few arrangements that are calculated.", "The measured volume is a single paper's, mostly at room temperature, and other papers' can differ from it by 1 or 2%.", "The starting structure is a measured one from the Crystallography Open Database, with 2 atoms in the primitive cell.", "Our PAW files hold the 4f electrons of Er in the core, as those of a trivalent ion, so its 4f moments and levels are left out unless a method treats that shell by name.", "Each ground state has the lowest of a few collinear magnetic orders, which needn't be the real crystal's.", "A method without structure_from relaxed the crystal itself. Its time sums all of its runs on this crystal, with any search of magnetic orders. A method with structure_from starts from that ground state, whose runs its time leaves out, and so does one with relaxed_again_from, which then relaxes the crystal by its own method. Runs on elements and free atoms, which many crystals share, are mostly left out too. Machines differ, so like runs' times can differ severalfold. K-points are counted before symmetry."], "measured": [{"quantity": "magnetic order", "value": "ferromagnetic", "conditions": "conical, k = (0, 0, 5/21), by neutron diffraction, on a single crystal, at low temperature", "source": "quoted by Witt et al., Scientific Reports, 2016", "remark": "The calculation holds the 4f electrons of Er in the core, and so leaves out their moments."}], "calculated": {"the local density approximation": [{"method": "LDA, among collinear orders", "program": "our DFT code", "values": {"magnetic order": "none"}, "volume_above_measured_percent": -10.1, "vCPU_hours": 0.05, "longest_run": "Our DFT code, LDA relaxation (2 atoms, 4,693 k-points, 4 steps): 10 s on 4 vCPUs (AMD EPYC)"}], "GGAs": [{"method": "AM05, among collinear orders", "program": "VASP 6.6.1", "values": {"magnetic order": "none"}, "volume_above_measured_percent": -3.8}, {"method": "BLYP, among collinear orders", "program": "our DFT code", "values": {"magnetic order": "none"}, "volume_above_measured_percent": 3.5, "vCPU_hours": 0.043, "longest_run": "Our DFT code, BLYP single point (4 atoms, 576 k-points, spin-polarised, light settings): 7 s on 4 vCPUs (AMD EPYC)"}, {"method": "PBE, among collinear orders", "program": "our DFT code", "values": {"magnetic order": "none"}, "volume_above_measured_percent": 0.8, "vCPU_hours": 0.057, "longest_run": "Our DFT code, PBE single point (4 atoms, 576 k-points, spin-polarised, light settings): 14 s on 4 vCPUs (AMD EPYC)"}, {"method": "PBEsol, among collinear orders", "program": "our DFT code", "values": {"magnetic order": "none"}, "volume_above_measured_percent": -4.7, "vCPU_hours": 0.051, "longest_run": "Our DFT code, PBEsol single point (4 atoms, 576 k-points, spin-polarised, light settings): 13 s on 4 vCPUs (AMD EPYC)"}, {"method": "revPBE, among collinear orders", "program": "our DFT code", "values": {"magnetic order": "none"}, "volume_above_measured_percent": 4.0, "vCPU_hours": 0.05, "longest_run": "Our DFT code, revPBE single point (4 atoms, 576 k-points, spin-polarised, light settings): 9 s on 4 vCPUs (AMD EPYC)"}, {"method": "RPBE, among collinear orders", "program": "our DFT code", "values": {"magnetic order": "none"}, "volume_above_measured_percent": 5.2, "vCPU_hours": 0.049, "longest_run": "Our DFT code, RPBE single point (4 atoms, 576 k-points, spin-polarised, light settings): 11 s on 4 vCPUs (AMD EPYC)"}], "GGAs with dispersion forces": [{"method": "BEEF-vdW, among collinear orders", "program": "VASP 6.6.1", "values": {"magnetic order": "none"}, "volume_above_measured_percent": 0.3}, {"method": "optB86b-vdW, among collinear orders", "program": "VASP 6.6.1", "values": {"magnetic order": "none"}, "volume_above_measured_percent": -3.3}, {"method": "optB88-vdW, among collinear orders", "program": "VASP 6.6.1", "values": {"magnetic order": "none"}, "volume_above_measured_percent": -2.5}, {"method": "PBE+D3, among collinear orders", "program": "our DFT code", "values": {"magnetic order": "none"}, "volume_above_measured_percent": -3.3, "vCPU_hours": 0.053, "longest_run": "Our DFT code, PBE+D3 single point (4 atoms, 576 k-points, spin-polarised, light settings): 11 s on 4 vCPUs (AMD EPYC)"}, {"method": "rev-vdW-DF2, among collinear orders", "program": "VASP 6.6.1", "values": {"magnetic order": "none"}, "volume_above_measured_percent": -3.1}, {"method": "revPBE+D3, among collinear orders", "program": "our DFT code", "values": {"magnetic order": "none"}, "volume_above_measured_percent": -3.2, "vCPU_hours": 0.057, "longest_run": "Our DFT code, revPBE+D3 single point (4 atoms, 576 k-points, spin-polarised, light settings): 14 s on 4 vCPUs (AMD EPYC)"}, {"method": "rVV10, among collinear orders", "program": "VASP 6.6.1", "values": {"magnetic order": "none"}, "volume_above_measured_percent": 0.5}, {"method": "vdW-DF-cx, among collinear orders", "program": "VASP 6.6.1", "values": {"magnetic order": "none"}, "volume_above_measured_percent": -4.4}, {"method": "vdW-DF2, among collinear orders", "program": "VASP 6.6.1", "values": {"magnetic order": "none"}, "volume_above_measured_percent": 4.5}, {"method": "vdW-DF3-opt2, among collinear orders", "program": "VASP 6.6.1", "values": {"magnetic order": "none"}, "volume_above_measured_percent": -3.8}], "meta-GGAs": [{"method": "LAK, among collinear orders", "program": "VASP 6.6.1", "values": {"magnetic order": "ferromagnetic"}, "volume_above_measured_percent": 6.7}, {"method": "MS2, among collinear orders", "program": "VASP 6.6.1", "values": {"magnetic order": "none"}, "volume_above_measured_percent": -4.1}, {"method": "OFR2, among collinear orders", "program": "VASP 6.6.1", "values": {"magnetic order": "none"}, "volume_above_measured_percent": -2.1}, {"method": "revTPSS, among collinear orders", "program": "VASP 6.6.1", "values": {"magnetic order": "none"}, "volume_above_measured_percent": -3.4}, {"method": "r²SCAN+D3, among collinear orders", "program": "our DFT code", "values": {"magnetic order": "ferromagnetic"}, "volume_above_measured_percent": -0.5, "vCPU_hours": 0.97, "longest_run": "Our DFT code, r²SCAN+D3 relaxation (2 atoms, 4,332 k-points, spin-polarised, 6 steps): 72 s on 16 vCPUs (AMD EPYC)"}, {"method": "r²SCAN+D4, among collinear orders", "program": "our DFT code", "values": {"magnetic order": "ferromagnetic"}, "volume_above_measured_percent": 0.7, "vCPU_hours": 2.6, "longest_run": "Our DFT code, r²SCAN+D4 single point (4 atoms, 576 k-points, spin-polarised, light settings): 77 s on 16 vCPUs (Intel Xeon)"}, {"method": "r²SCAN+rVV10, among collinear orders", "program": "our DFT code", "values": {"magnetic order": "ferromagnetic"}, "volume_above_measured_percent": -0.4, "vCPU_hours": 1.0, "longest_run": "Our DFT code, r²SCAN+rVV10 relaxation (2 atoms, 4,332 k-points, spin-polarised, 6 steps): 66 s on 16 vCPUs (Intel Xeon)"}, {"method": "r²SCAN, among collinear orders", "program": "our DFT code", "values": {"magnetic order": "ferromagnetic"}, "volume_above_measured_percent": 1.4, "vCPU_hours": 3.3, "longest_run": "Our DFT code, r²SCAN single point (4 atoms, 576 k-points, spin-polarised, light settings): 87 s on 16 vCPUs (Intel Xeon)"}, {"method": "r²SCAN, among collinear orders", "program": "VASP 6.6.1", "values": {"magnetic order": "ferromagnetic"}, "volume_above_measured_percent": 1.7}, {"method": "SCAN, among collinear orders", "program": "VASP 6.6.1", "values": {"magnetic order": "ferromagnetic"}, "volume_above_measured_percent": -2.6}], "hybrid functionals": [{"method": "B3LYP, among a few collinear orders from r²SCAN's search", "program": "our DFT code", "qualified_as": {"magnetic order": "undecided"}, "notes": ["In a magnetic alloy or element, B3LYP has several states of the d orbitals, and one of lower symmetry may lie below this one. In our tests in HSE06 one did in four of eight such metals, by 0.04 to 0.21 eV per atom. Opposed spins can themselves lower the symmetry and reach such a state, so the difference between the two orders may be off by as much."], "values": {"magnetic order": "ferromagnetic"}, "volume_above_measured_percent": 4.7, "vCPU_hours": 32, "longest_run": "Our DFT code, B3LYP relaxation (4 atoms, 484 k-points, spin-polarised, 4 steps): 44 min on 16 vCPUs (Intel Xeon)"}, {"method": "HSE06+D3, among a few collinear orders from r²SCAN's search", "program": "our DFT code", "qualified_as": {"magnetic order": "undecided"}, "notes": ["In a magnetic alloy or element, HSE06+D3 has several states of the d orbitals, and one of lower symmetry may lie below this one. In our tests in HSE06 one did in four of eight such metals, by 0.04 to 0.21 eV per atom. Opposed spins can themselves lower the symmetry and reach such a state, so the difference between the two orders may be off by as much."], "values": {"magnetic order": "ferromagnetic"}, "volume_above_measured_percent": -2.8, "vCPU_hours": 8.3, "longest_run": "Our DFT code, HSE06+D3 relaxation (4 atoms, 484 k-points, spin-polarised, 4 steps): 12 min on 16 vCPUs (AMD EPYC)"}, {"method": "HSE06, among a few collinear orders from r²SCAN's search", "program": "our DFT code", "qualified_as": {"magnetic order": "undecided"}, "notes": ["In a magnetic alloy or element, HSE06 has several states of the d orbitals, and one of lower symmetry may lie below this one. In our tests in HSE06 one did in four of eight such metals, by 0.04 to 0.21 eV per atom. Opposed spins can themselves lower the symmetry and reach such a state, so the difference between the two orders may be off by as much."], "values": {"magnetic order": "ferromagnetic"}, "volume_above_measured_percent": 4.0, "vCPU_hours": 23, "longest_run": "Our DFT code, HSE06 relaxation (4 atoms, 484 k-points, spin-polarised, 4 steps): 22 min on 16 vCPUs (Intel Xeon)"}, {"method": "HSEsol, among a few collinear orders from r²SCAN's search", "program": "our DFT code", "qualified_as": {"magnetic order": "undecided"}, "notes": ["In a magnetic alloy or element, HSEsol has several states of the d orbitals, and one of lower symmetry may lie below this one. In our tests in HSE06 one did in four of eight such metals, by 0.04 to 0.21 eV per atom. Opposed spins can themselves lower the symmetry and reach such a state, so the difference between the two orders may be off by as much."], "values": {"magnetic order": "ferromagnetic"}, "volume_above_measured_percent": -0.5, "vCPU_hours": 9.2, "longest_run": "Our DFT code, HSEsol relaxation (4 atoms, 484 k-points, spin-polarised, 4 steps): 10 min on 16 vCPUs (AMD EPYC)"}, {"method": "r²SCAN0, among a few collinear orders from r²SCAN's search", "program": "our DFT code", "qualified_as": {"magnetic order": "undecided"}, "notes": ["In a magnetic alloy or element, r²SCAN0 has several states of the d orbitals, and one of lower symmetry may lie below this one. In our tests in HSE06 one did in four of eight such metals, by 0.04 to 0.21 eV per atom. Opposed spins can themselves lower the symmetry and reach such a state, so the difference between the two orders may be off by as much."], "values": {"magnetic order": "ferromagnetic"}, "volume_above_measured_percent": 3.6, "vCPU_hours": 10, "longest_run": "Our DFT code, r²SCAN0 relaxation (4 atoms, 484 k-points, spin-polarised, 5 steps): 16 min on 16 vCPUs (AMD EPYC)"}, {"method": "r²SCANh, among a few collinear orders from r²SCAN's search", "program": "our DFT code", "qualified_as": {"magnetic order": "undecided"}, "notes": ["In a magnetic alloy or element, r²SCANh has several states of the d orbitals, and one of lower symmetry may lie below this one. In our tests in HSE06 one did in four of eight such metals, by 0.04 to 0.21 eV per atom. Opposed spins can themselves lower the symmetry and reach such a state, so the difference between the two orders may be off by as much."], "values": {"magnetic order": "ferromagnetic"}, "volume_above_measured_percent": 2.7, "vCPU_hours": 7.7, "longest_run": "Our DFT code, r²SCANh relaxation (4 atoms, 484 k-points, spin-polarised, 4 steps): 14 min on 16 vCPUs (AMD EPYC)"}]}, "without_a_value": [{"methods": ["PBE0 in our DFT code"], "why": "It gave no result. The electrons lost their state as the crystal relaxed in PBE0."}]}